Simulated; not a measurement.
{"formula": "Rh2VSn", "space_group": "I4/mmm", "property": "cell", "units": {"volume": "Å³ per atom", "a": "Å", "c": "Å"}, "notes": ["The measured volume is a single paper's, mostly at room temperature, and other papers' can differ from it by 1 or 2%.", "A calculated cell leaves out zero-point and thermal expansion, unless its method names them.", "The starting structure is a measured one from the Crystallography Open Database, with 4 atoms in the primitive cell.", "Each ground state has the lowest of a few collinear magnetic orders, which needn't be the real crystal's.", "A method without structure_from relaxed the crystal itself. Its time sums all of its runs on this crystal, with any search of magnetic orders. A method with structure_from starts from that ground state, whose runs its time leaves out, and so does one with relaxed_again_from, which then relaxes the crystal by its own method. Runs on elements and free atoms, which many crystals share, are mostly left out too. Machines differ, so like runs' times can differ severalfold. K-points are counted before symmetry."], "measured": [{"quantity": "volume", "value": 15.04, "conditions": "at an unlisted temperature", "source": "Suits, Solid State Communications 18, 423, 1976; COD 1522974"}, {"quantity": "a", "value": 4.062, "conditions": "at an unlisted temperature", "source": "Suits, Solid State Communications 18, 423, 1976; COD 1522974"}, {"quantity": "c", "value": 7.291, "conditions": "at an unlisted temperature", "source": "Suits, Solid State Communications 18, 423, 1976; COD 1522974"}], "calculated": {"learned potentials": [{"method": "MACE-MPA-0 (a learned potential that was trained on PBE), at its own relaxed structure and not DFT's", "program": "UPET 0.3.1; MACE 0.3.16; ASE 3.30", "calculation": "a look by learned potentials", "values": {"volume": 15.13}, "minus_measured": {"volume": 0.09}, "vCPU_hours": 0.62, "longest_run": "The learned potentials MACE-MPA-0, PET-MAD, PET-OMat and PET-OMATPES, relaxation in each (32 atoms): 60 s on 4 vCPUs (AMD EPYC)", "time_is_shared_with": ["PET-OMATPES", "PET-OMat"]}, {"method": "PET-OMat (a learned potential that was trained on PBE), at its own relaxed structure and not DFT's", "program": "UPET 0.3.1; MACE 0.3.16; ASE 3.30", "calculation": "a look by learned potentials", "values": {"volume": 15.43}, "minus_measured": {"volume": 0.39}, "vCPU_hours": 0.62, "longest_run": "The learned potentials MACE-MPA-0, PET-MAD, PET-OMat and PET-OMATPES, relaxation in each (32 atoms): 60 s on 4 vCPUs (AMD EPYC)", "time_is_shared_with": ["PET-OMATPES", "MACE-MPA-0"]}, {"method": "PET-OMATPES (a learned potential that was trained on r²SCAN), at its own relaxed structure and not DFT's", "program": "UPET 0.3.1; MACE 0.3.16; ASE 3.30", "calculation": "a look by learned potentials", "values": {"volume": 15.24}, "minus_measured": {"volume": 0.2}, "vCPU_hours": 0.62, "longest_run": "The learned potentials MACE-MPA-0, PET-MAD, PET-OMat and PET-OMATPES, relaxation in each (32 atoms): 60 s on 4 vCPUs (AMD EPYC)", "time_is_shared_with": ["PET-OMat", "MACE-MPA-0"]}], "the local density approximation": [{"method": "LDA", "program": "our DFT code", "values": {"volume": 14.44, "a": 3.977, "c": 7.303}, "minus_measured": {"volume": -0.6, "a": -0.085, "c": 0.012}, "volume_above_measured_percent": -4.0, "magnetic_order": "ferromagnetic", "vCPU_hours": 0.76, "longest_run": "Our DFT code, LDA relaxation (8 atoms, 2,304 k-points, spin-polarised, 4 steps): 48 s on 16 vCPUs (Intel Xeon)"}], "GGAs": [{"method": "AM05", "program": "VASP 6.6.1", "values": {"volume": 14.73, "a": 4.008, "c": 7.334}, "minus_measured": {"volume": -0.31, "a": -0.054, "c": 0.043}, "volume_above_measured_percent": -2.1, "magnetic_order": "ferromagnetic"}, {"method": "BLYP", "program": "our DFT code", "values": {"volume": 16.2, "a": 4.16, "c": 7.488}, "minus_measured": {"volume": 1.16, "a": 0.098, "c": 0.197}, "volume_above_measured_percent": 7.7, "magnetic_order": "antiferromagnetic", "vCPU_hours": 3.1, "longest_run": "Our DFT code, BLYP relaxation (16 atoms, 1,024 k-points, spin-polarised, 4 steps): 4.2 min on 16 vCPUs (Intel Xeon)"}, {"method": "PBE", "program": "VASP 6.6.1", "values": {"volume": 15.4, "a": 4.082, "c": 7.394}, "minus_measured": {"volume": 0.36, "a": 0.02, "c": 0.103}, "volume_above_measured_percent": 2.4, "magnetic_order": "ferromagnetic, undecided"}, {"method": "PBE", "program": "our DFT code", "values": {"volume": 15.4, "a": 4.081, "c": 7.394}, "minus_measured": {"volume": 0.36, "a": 0.019, "c": 0.103}, "volume_above_measured_percent": 2.4, "magnetic_order": "ferromagnetic, undecided", "vCPU_hours": 0.29, "longest_run": "Our DFT code, PBE single point (16 atoms, 180 k-points, spin-polarised, light settings): 34 s on 4 vCPUs (AMD EPYC)"}, {"method": "PBEsol", "program": "our DFT code", "values": {"volume": 14.8, "a": 4.018, "c": 7.333}, "minus_measured": {"volume": -0.24, "a": -0.044, "c": 0.042}, "volume_above_measured_percent": -1.6, "magnetic_order": "ferromagnetic", "vCPU_hours": 1.3, "longest_run": "Our DFT code, PBEsol relaxation (16 atoms, 864 k-points, spin-polarised, 5 steps): 2.0 min on 16 vCPUs (Intel Xeon)"}, {"method": "PBEsol", "program": "VASP 6.6.1", "values": {"volume": 14.8, "a": 4.019, "c": 7.332}, "minus_measured": {"volume": -0.24, "a": -0.043, "c": 0.041}, "volume_above_measured_percent": -1.6, "magnetic_order": "ferromagnetic"}, {"method": "revPBE", "program": "our DFT code", "values": {"volume": 15.65, "a": 4.11, "c": 7.412}, "minus_measured": {"volume": 0.61, "a": 0.048, "c": 0.121}, "volume_above_measured_percent": 4.1, "magnetic_order": "antiferromagnetic", "vCPU_hours": 1.1, "longest_run": "Our DFT code, revPBE single point (16 atoms, 864 k-points, spin-polarised): 67 s on 16 vCPUs (Intel Xeon)"}, {"method": "RPBE", "program": "our DFT code", "values": {"volume": 15.75, "a": 4.12, "c": 7.42}, "minus_measured": {"volume": 0.71, "a": 0.058, "c": 0.129}, "volume_above_measured_percent": 4.7, "magnetic_order": "antiferromagnetic", "vCPU_hours": 1.0, "longest_run": "Our DFT code, RPBE single point (16 atoms, 256 k-points, spin-polarised, light settings): 51 s on 16 vCPUs (Intel Xeon)"}], "GGAs with dispersion forces": [{"method": "BEEF-vdW", "program": "VASP 6.6.1", "values": {"volume": 15.62, "a": 4.113, "c": 7.387}, "minus_measured": {"volume": 0.58, "a": 0.051, "c": 0.096}, "volume_above_measured_percent": 3.9, "magnetic_order": "antiferromagnetic"}, {"method": "optB86b-vdW", "program": "VASP 6.6.1", "values": {"volume": 15.07, "a": 4.047, "c": 7.361}, "minus_measured": {"volume": 0.03, "a": -0.015, "c": 0.07}, "volume_above_measured_percent": 0.2, "magnetic_order": "ferromagnetic, undecided"}, {"method": "optB88-vdW", "program": "VASP 6.6.1", "values": {"volume": 15.36, "a": 4.078, "c": 7.391}, "minus_measured": {"volume": 0.32, "a": 0.016, "c": 0.1}, "volume_above_measured_percent": 2.2, "magnetic_order": "ferromagnetic, undecided"}, {"method": "PBE+D3", "program": "our DFT code", "values": {"volume": 14.88, "a": 4.03, "c": 7.33}, "minus_measured": {"volume": -0.16, "a": -0.032, "c": 0.039}, "volume_above_measured_percent": -1.1, "magnetic_order": "ferromagnetic", "vCPU_hours": 0.94, "longest_run": "Our DFT code, PBE+D3 relaxation (16 atoms, 864 k-points, spin-polarised, 4 steps): 58 s on 16 vCPUs (AMD EPYC)"}, {"method": "rev-vdW-DF2", "program": "VASP 6.6.1", "values": {"volume": 15.11, "a": 4.051, "c": 7.369}, "minus_measured": {"volume": 0.07, "a": -0.011, "c": 0.078}, "volume_above_measured_percent": 0.5, "magnetic_order": "ferromagnetic, undecided"}, {"method": "revPBE+D3", "program": "our DFT code", "values": {"volume": 14.64, "a": 4.008, "c": 7.293}, "minus_measured": {"volume": -0.4, "a": -0.054, "c": 0.002}, "volume_above_measured_percent": -2.6, "magnetic_order": "ferromagnetic, undecided", "vCPU_hours": 0.9, "longest_run": "Our DFT code, revPBE+D3 relaxation (16 atoms, 864 k-points, spin-polarised, 4 steps): 38 s on 16 vCPUs (AMD EPYC)"}, {"method": "rVV10", "program": "VASP 6.6.1", "values": {"volume": 15.73, "a": 4.109, "c": 7.453}, "minus_measured": {"volume": 0.69, "a": 0.047, "c": 0.162}, "volume_above_measured_percent": 4.6, "magnetic_order": "ferromagnetic, undecided"}, {"method": "vdW-DF-cx", "program": "VASP 6.6.1", "values": {"volume": 14.88, "a": 4.027, "c": 7.339}, "minus_measured": {"volume": -0.16, "a": -0.035, "c": 0.048}, "volume_above_measured_percent": -1.1, "magnetic_order": "ferromagnetic, undecided"}, {"method": "vdW-DF2", "program": "VASP 6.6.1", "values": {"volume": 16.68, "a": 4.207, "c": 7.539}, "minus_measured": {"volume": 1.64, "a": 0.145, "c": 0.248}, "volume_above_measured_percent": 10.9, "magnetic_order": "ferromagnetic, undecided"}, {"method": "vdW-DF3-opt2", "program": "VASP 6.6.1", "values": {"volume": 15.06, "a": 4.045, "c": 7.365}, "minus_measured": {"volume": 0.02, "a": -0.017, "c": 0.074}, "volume_above_measured_percent": 0.2, "magnetic_order": "ferromagnetic, undecided"}], "meta-GGAs": [{"method": "LAK", "program": "VASP 6.6.1", "values": {"volume": 16.04, "a": 4.237, "c": 7.147}, "minus_measured": {"volume": 1.0, "a": 0.175, "c": -0.144}, "volume_above_measured_percent": 6.6, "magnetic_order": "antiferromagnetic"}, {"method": "OFR2", "program": "VASP 6.6.1", "values": {"volume": 14.9, "a": 4.044, "c": 7.289}, "minus_measured": {"volume": -0.14, "a": -0.018, "c": -0.002}, "volume_above_measured_percent": -0.9, "magnetic_order": "antiferromagnetic, undecided"}, {"method": "r²SCAN", "program": "our DFT code", "values": {"volume": 15.23, "a": 4.121, "c": 7.176}, "minus_measured": {"volume": 0.19, "a": 0.059, "c": -0.115}, "volume_above_measured_percent": 1.3, "magnetic_order": "antiferromagnetic", "vCPU_hours": 1.6, "longest_run": "Our DFT code, r²SCAN relaxation (8 atoms, 1,728 k-points, spin-polarised, 4 steps): 57 s on 16 vCPUs (Intel Xeon)"}, {"method": "r²SCAN", "program": "VASP 6.6.1", "values": {"volume": 15.28, "a": 4.128, "c": 7.17}, "minus_measured": {"volume": 0.24, "a": 0.066, "c": -0.121}, "volume_above_measured_percent": 1.6, "magnetic_order": "antiferromagnetic"}, {"method": "r²SCAN", "program": "ABINIT 10.8.3", "values": {"volume": 15.23, "a": 4.113, "c": 7.202}, "minus_measured": {"volume": 0.19, "a": 0.051, "c": -0.089}, "volume_above_measured_percent": 1.3, "magnetic_order": "ferromagnetic, undecided"}, {"method": "r²SCAN+D3", "program": "our DFT code", "values": {"volume": 14.99, "a": 4.092, "c": 7.162}, "minus_measured": {"volume": -0.05, "a": 0.03, "c": -0.129}, "volume_above_measured_percent": -0.3, "magnetic_order": "antiferromagnetic, undecided", "vCPU_hours": 1.2, "longest_run": "Our DFT code, r²SCAN+D3 relaxation (16 atoms, 864 k-points, spin-polarised, 6 steps): 67 s on 16 vCPUs (AMD EPYC)"}, {"method": "r²SCAN+D4", "program": "our DFT code", "values": {"volume": 15.08, "a": 4.103, "c": 7.167}, "minus_measured": {"volume": 0.04, "a": 0.041, "c": -0.124}, "volume_above_measured_percent": 0.3, "magnetic_order": "antiferromagnetic", "vCPU_hours": 1.5, "longest_run": "Our DFT code, r²SCAN+D4 single point (16 atoms, 256 k-points, spin-polarised, light settings): 56 s on 16 vCPUs (Intel Xeon)"}, {"method": "r²SCAN+rVV10", "program": "our DFT code", "values": {"volume": 15.07, "a": 4.098, "c": 7.178}, "minus_measured": {"volume": 0.03, "a": 0.036, "c": -0.113}, "volume_above_measured_percent": 0.2, "magnetic_order": "antiferromagnetic, undecided", "vCPU_hours": 1.9, "longest_run": "Our DFT code, r²SCAN+rVV10 single point (16 atoms, 864 k-points, spin-polarised): 83 s on 16 vCPUs (Intel Xeon)"}, {"method": "SCAN", "program": "VASP 6.6.1", "values": {"volume": 15.03, "a": 4.087, "c": 7.199}, "minus_measured": {"volume": -0.01, "a": 0.025, "c": -0.092}, "volume_above_measured_percent": 0.0, "magnetic_order": "antiferromagnetic, undecided"}], "hybrid functionals": [{"method": "B3LYP", "program": "our DFT code", "values": {"volume": 15.9, "a": 4.246, "c": 7.057}, "minus_measured": {"volume": 0.86, "a": 0.184, "c": -0.234}, "volume_above_measured_percent": 5.7, "magnetic_order": "antiferromagnetic, undecided", "vCPU_hours": 52, "longest_run": "Our DFT code, B3LYP relaxation (16 atoms, 128 k-points, spin-polarised, 5 steps): 70 min on 32 vCPUs (Intel Xeon)"}, {"method": "HSE06", "program": "our DFT code", "values": {"volume": 15.23, "a": 4.188, "c": 6.945}, "minus_measured": {"volume": 0.19, "a": 0.126, "c": -0.346}, "volume_above_measured_percent": 1.3, "magnetic_order": "antiferromagnetic, undecided", "vCPU_hours": 19, "longest_run": "Our DFT code, HSE06 relaxation (16 atoms, 128 k-points, spin-polarised, 5 steps): 15 min on 32 vCPUs (AMD EPYC)"}, {"method": "HSE06+D3", "program": "our DFT code", "values": {"volume": 14.57, "a": 4.123, "c": 6.859}, "minus_measured": {"volume": -0.47, "a": 0.061, "c": -0.432}, "volume_above_measured_percent": -3.1, "magnetic_order": "antiferromagnetic, undecided", "vCPU_hours": 29, "longest_run": "Our DFT code, HSE06+D3 relaxation (16 atoms, 128 k-points, spin-polarised, 6 steps): 24 min on 32 vCPUs (AMD EPYC)"}, {"method": "HSEsol", "program": "our DFT code", "values": {"volume": 14.84, "a": 4.145, "c": 6.91}, "minus_measured": {"volume": -0.2, "a": 0.083, "c": -0.381}, "volume_above_measured_percent": -1.3, "magnetic_order": "antiferromagnetic, undecided", "vCPU_hours": 35, "longest_run": "Our DFT code, HSEsol relaxation (16 atoms, 128 k-points, spin-polarised, 6 steps): 34 min on 32 vCPUs (Intel Xeon)"}, {"method": "PBE0", "program": "our DFT code", "values": {"volume": 15.23, "a": 4.192, "c": 6.933}, "minus_measured": {"volume": 0.19, "a": 0.13, "c": -0.358}, "volume_above_measured_percent": 1.3, "magnetic_order": "antiferromagnetic, undecided", "vCPU_hours": 25, "longest_run": "Our DFT code, PBE0 relaxation (16 atoms, 128 k-points, spin-polarised, 5 steps): 21 min on 32 vCPUs (AMD EPYC)"}, {"method": "r²SCAN0", "program": "our DFT code", "values": {"volume": 15.07, "a": 4.185, "c": 6.885}, "minus_measured": {"volume": 0.03, "a": 0.123, "c": -0.406}, "volume_above_measured_percent": 0.2, "magnetic_order": "antiferromagnetic, undecided", "vCPU_hours": 29, "longest_run": "Our DFT code, r²SCAN0 relaxation (16 atoms, 128 k-points, spin-polarised, 5 steps): 23 min on 32 vCPUs (AMD EPYC)"}, {"method": "r²SCANh", "program": "our DFT code", "values": {"volume": 15.2, "a": 4.174, "c": 6.982}, "minus_measured": {"volume": 0.16, "a": 0.112, "c": -0.309}, "volume_above_measured_percent": 1.1, "magnetic_order": "antiferromagnetic, undecided", "vCPU_hours": 23, "longest_run": "Our DFT code, r²SCANh relaxation (16 atoms, 128 k-points, spin-polarised, 6 steps): 20 min on 32 vCPUs (AMD EPYC)"}]}, "without_a_value": [{"methods": ["PBE+U in our DFT code"], "why": "Our set-up doesn't run it: PBE+U's Hubbard U and elements' energies were fitted to oxides, and don't hold in an alloy."}, {"methods": ["revTPSS in VASP"], "why": "Our set-up doesn't run it."}, {"methods": ["MS2 in VASP"], "why": "It gave no result. The electrons did not reach self-consistency."}, {"methods": ["r²SCAN-L in VASP"], "why": "Our set-up doesn't run it."}]}